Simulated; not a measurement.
{"formula": "NiSi", "space_group": "Pnma", "property": "Sommerfeld coefficient", "units": {"Sommerfeld coefficient": "mJ/(mol K²)"}, "notes": ["A measured coefficient includes the enhancement of the electrons' mass by phonons and by spin fluctuations.", "The measured volume is a single paper's, mostly at room temperature, and other papers' can differ from it by 1 or 2%.", "A value from a ground state's bands leaves out spin–orbit coupling.", "The starting structure is a measured one from the Crystallography Open Database, with 8 atoms in the primitive cell.", "A method without structure_from relaxed the crystal itself. Its time sums all of its runs on this crystal, with any search of magnetic orders. A method with structure_from starts from that ground state, whose runs its time leaves out, and so does one with relaxed_again_from, which then relaxes the crystal by its own method. Runs on elements and free atoms, which many crystals share, are mostly left out too. Machines differ, so like runs' times can differ severalfold. K-points are counted before symmetry."], "measured": [{"quantity": "Sommerfeld coefficient", "value": 1.73, "source": "quoted by Dahal et al., arXiv:1602.05840, 2016"}], "calculated": {"the local density approximation": [{"method": "LDA's bands alone, averaged over about 0.1 eV", "program": "our DFT code", "values": {"Sommerfeld coefficient": 1.15}, "minus_measured": {"Sommerfeld coefficient": -0.58}, "volume_above_measured_percent": -4.8, "vCPU_hours": 0.18, "longest_run": "Our DFT code, LDA relaxation (8 atoms, 400 k-points, 9 steps): 62 s on 4 vCPUs (Intel Xeon)"}], "GGAs": [{"method": "AM05's bands alone, averaged over about 0.1 eV", "program": "VASP 6.6.1", "values": {"Sommerfeld coefficient": 1.18}, "minus_measured": {"Sommerfeld coefficient": -0.55}, "volume_above_measured_percent": -2.9}, {"method": "BLYP's bands alone, averaged over about 0.1 eV", "program": "our DFT code", "values": {"Sommerfeld coefficient": 1.4}, "minus_measured": {"Sommerfeld coefficient": -0.33}, "volume_above_measured_percent": 6.9, "vCPU_hours": 0.26, "longest_run": "Our DFT code, BLYP relaxation (8 atoms, 400 k-points, 8 steps): 64 s on 4 vCPUs (Intel Xeon)"}, {"method": "PBE's bands alone, averaged over about 0.1 eV", "program": "VASP 6.6.1", "values": {"Sommerfeld coefficient": 1.28}, "minus_measured": {"Sommerfeld coefficient": -0.45}, "volume_above_measured_percent": 1.1}, {"method": "PBE's bands alone, averaged over about 0.1 eV", "program": "our DFT code", "values": {"Sommerfeld coefficient": 1.29}, "minus_measured": {"Sommerfeld coefficient": -0.44}, "volume_above_measured_percent": 1.0, "vCPU_hours": 0.34, "longest_run": "Our DFT code, PBE relaxation (8 atoms, 400 k-points, 10 steps): 75 s on 4 vCPUs (Intel Xeon)"}, {"method": "PBEsol's bands alone, averaged over about 0.1 eV", "program": "our DFT code", "values": {"Sommerfeld coefficient": 1.19}, "minus_measured": {"Sommerfeld coefficient": -0.54}, "volume_above_measured_percent": -2.5, "vCPU_hours": 0.16, "longest_run": "Our DFT code, PBEsol relaxation (8 atoms, 400 k-points, 9 steps): 70 s on 4 vCPUs (Intel Xeon)"}, {"method": "PBEsol's bands alone, averaged over about 0.1 eV", "program": "VASP 6.6.1", "values": {"Sommerfeld coefficient": 1.2}, "minus_measured": {"Sommerfeld coefficient": -0.53}, "volume_above_measured_percent": -2.1}, {"method": "revPBE's bands alone, averaged over about 0.1 eV", "program": "our DFT code", "values": {"Sommerfeld coefficient": 1.32}, "minus_measured": {"Sommerfeld coefficient": -0.41}, "volume_above_measured_percent": 2.6, "vCPU_hours": 0.31, "longest_run": "Our DFT code, revPBE relaxation (8 atoms, 400 k-points, 11 steps): 85 s on 4 vCPUs (Intel Xeon)"}, {"method": "RPBE's bands alone, averaged over about 0.1 eV", "program": "our DFT code", "values": {"Sommerfeld coefficient": 1.34}, "minus_measured": {"Sommerfeld coefficient": -0.39}, "volume_above_measured_percent": 3.2, "vCPU_hours": 0.26, "longest_run": "Our DFT code, RPBE relaxation (8 atoms, 400 k-points, 9 steps): 69 s on 4 vCPUs (Intel Xeon)"}], "GGAs with dispersion forces": [{"method": "BEEF-vdW's bands alone, averaged over about 0.1 eV", "program": "VASP 6.6.1", "values": {"Sommerfeld coefficient": 1.3}, "minus_measured": {"Sommerfeld coefficient": -0.43}, "volume_above_measured_percent": 1.7}, {"method": "optB86b-vdW's bands alone, averaged over about 0.1 eV", "program": "VASP 6.6.1", "values": {"Sommerfeld coefficient": 1.24}, "minus_measured": {"Sommerfeld coefficient": -0.49}, "volume_above_measured_percent": 0.0}, {"method": "optB88-vdW's bands alone, averaged over about 0.1 eV", "program": "VASP 6.6.1", "values": {"Sommerfeld coefficient": 1.28}, "minus_measured": {"Sommerfeld coefficient": -0.45}, "volume_above_measured_percent": 2.0}, {"method": "PBE+D3's bands alone, averaged over about 0.1 eV", "program": "our DFT code", "values": {"Sommerfeld coefficient": 1.22}, "minus_measured": {"Sommerfeld coefficient": -0.51}, "volume_above_measured_percent": -2.5, "vCPU_hours": 0.2, "longest_run": "Our DFT code, PBE+D3 relaxation (8 atoms, 400 k-points, 10 steps): 76 s on 4 vCPUs (Intel Xeon)"}, {"method": "rev-vdW-DF2's bands alone, averaged over about 0.1 eV", "program": "VASP 6.6.1", "values": {"Sommerfeld coefficient": 1.24}, "minus_measured": {"Sommerfeld coefficient": -0.49}, "volume_above_measured_percent": 0.2}, {"method": "revPBE+D3's bands alone, averaged over about 0.1 eV", "program": "our DFT code", "values": {"Sommerfeld coefficient": 1.19}, "minus_measured": {"Sommerfeld coefficient": -0.54}, "volume_above_measured_percent": -4.3, "vCPU_hours": 0.17, "longest_run": "Our DFT code, revPBE+D3 relaxation (8 atoms, 400 k-points, 10 steps): 73 s on 4 vCPUs (Intel Xeon)"}, {"method": "rVV10's bands alone, averaged over about 0.1 eV", "program": "VASP 6.6.1", "values": {"Sommerfeld coefficient": 1.33}, "minus_measured": {"Sommerfeld coefficient": -0.4}, "volume_above_measured_percent": 3.0}, {"method": "vdW-DF-cx's bands alone, averaged over about 0.1 eV", "program": "VASP 6.6.1", "values": {"Sommerfeld coefficient": 1.21}, "minus_measured": {"Sommerfeld coefficient": -0.52}, "volume_above_measured_percent": -1.2}, {"method": "vdW-DF2's bands alone, averaged over about 0.1 eV", "program": "VASP 6.6.1", "values": {"Sommerfeld coefficient": 1.46}, "minus_measured": {"Sommerfeld coefficient": -0.27}, "volume_above_measured_percent": 9.8}, {"method": "vdW-DF3-opt2's bands alone, averaged over about 0.1 eV", "program": "VASP 6.6.1", "values": {"Sommerfeld coefficient": 1.24}, "minus_measured": {"Sommerfeld coefficient": -0.49}, "volume_above_measured_percent": -0.2}], "meta-GGAs": [{"method": "LAK's bands alone, averaged over about 0.1 eV", "program": "VASP 6.6.1", "values": {"Sommerfeld coefficient": 1.26}, "minus_measured": {"Sommerfeld coefficient": -0.47}, "volume_above_measured_percent": 1.3}, {"method": "MS2's bands alone, averaged over about 0.1 eV", "program": "VASP 6.6.1", "values": {"Sommerfeld coefficient": 1.16}, "minus_measured": {"Sommerfeld coefficient": -0.57}, "volume_above_measured_percent": -2.2}, {"method": "OFR2's bands alone, averaged over about 0.1 eV", "program": "VASP 6.6.1", "values": {"Sommerfeld coefficient": 1.24}, "minus_measured": {"Sommerfeld coefficient": -0.49}, "volume_above_measured_percent": -1.8}, {"method": "revTPSS's bands alone, averaged over about 0.1 eV", "program": "VASP 6.6.1", "values": {"Sommerfeld coefficient": 1.16}, "minus_measured": {"Sommerfeld coefficient": -0.57}, "volume_above_measured_percent": -3.2}, {"method": "r²SCAN's bands alone, averaged over about 0.1 eV", "program": "our DFT code", "values": {"Sommerfeld coefficient": 1.17}, "minus_measured": {"Sommerfeld coefficient": -0.56}, "volume_above_measured_percent": -1.7, "vCPU_hours": 0.41, "longest_run": "Our DFT code, r²SCAN relaxation (8 atoms, 400 k-points, 9 steps): 53 s on 16 vCPUs (Intel Xeon)"}, {"method": "r²SCAN's bands alone, averaged over about 0.1 eV", "program": "VASP 6.6.1", "values": {"Sommerfeld coefficient": 1.19}, "minus_measured": {"Sommerfeld coefficient": -0.54}, "volume_above_measured_percent": -1.7}, {"method": "r²SCAN's bands alone, averaged over about 0.1 eV", "program": "ABINIT 10.8.3", "values": {"Sommerfeld coefficient": 1.19}, "minus_measured": {"Sommerfeld coefficient": -0.54}, "volume_above_measured_percent": -1.5}, {"method": "r²SCAN+D3's bands alone, averaged over about 0.1 eV", "program": "our DFT code", "values": {"Sommerfeld coefficient": 1.15}, "minus_measured": {"Sommerfeld coefficient": -0.58}, "volume_above_measured_percent": -3.2, "vCPU_hours": 0.47, "longest_run": "Our DFT code, r²SCAN+D3 relaxation (8 atoms, 400 k-points, 10 steps): 60 s on 16 vCPUs (Intel Xeon)"}, {"method": "r²SCAN+D4's bands alone, averaged over about 0.1 eV", "program": "our DFT code", "values": {"Sommerfeld coefficient": 1.15}, "minus_measured": {"Sommerfeld coefficient": -0.58}, "volume_above_measured_percent": -2.7, "vCPU_hours": 0.44, "longest_run": "Our DFT code, r²SCAN+D4 single point (8 atoms, 350 k-points, spin-polarised, light settings): 48 s on 4 vCPUs (Intel Xeon)"}, {"method": "r²SCAN+rVV10's bands alone, averaged over about 0.1 eV", "program": "our DFT code", "values": {"Sommerfeld coefficient": 1.16}, "minus_measured": {"Sommerfeld coefficient": -0.57}, "volume_above_measured_percent": -2.3, "vCPU_hours": 0.43, "longest_run": "Our DFT code, r²SCAN+rVV10 single point (8 atoms, 350 k-points, spin-polarised, light settings): 51 s on 4 vCPUs (Intel Xeon)"}, {"method": "r²SCAN-L's bands alone, averaged over about 0.1 eV", "program": "VASP 6.6.1", "values": {"Sommerfeld coefficient": 1.31}, "minus_measured": {"Sommerfeld coefficient": -0.42}, "volume_above_measured_percent": 0.2}]}, "without_a_value": [{"methods": ["PBE+U in our DFT code"], "why": "Our set-up doesn't run it: PBE+U's Hubbard U and elements' energies were fitted to oxides, and don't hold in an alloy."}, {"methods": ["SCAN in VASP"], "why": "Our set-up doesn't run it."}]}